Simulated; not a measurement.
{"formula": "Tl3AsSe3", "space_group": "R3m", "property": "stiffness", "units": {"elastic constant C₁₁": "GPa", "elastic constant C₃₃": "GPa", "elastic constant C₄₄": "GPa"}, "notes": ["The starting structure is a calculated one from the Materials Project, with 7 atoms in the primitive cell.", "A method without structure_from relaxed the crystal itself. Its time sums all of its runs on this crystal, with any search of magnetic orders. A method with structure_from starts from that ground state, whose runs its time leaves out, and so does one with relaxed_again_from, which then relaxes the crystal by its own method. Runs on elements and free atoms, which many crystals share, are mostly left out too. Machines differ, so like runs' times can differ severalfold. K-points are counted before symmetry."], "caution": "Some of these results are doubtful; see the notes after them.", "measured": [{"quantity": "elastic constant C₁₁", "value": 33.9, "conditions": "from the speed of sound, on a single crystal", "source": "Roland et al., Technical Report AFML-TR-75-172, 1975"}, {"quantity": "elastic constant C₃₃", "value": 37.2, "conditions": "from the speed of sound, on a single crystal", "source": "Roland et al., Technical Report AFML-TR-75-172, 1975"}, {"quantity": "elastic constant C₄₄", "value": 8.15, "conditions": "from the speed of sound, on a single crystal", "source": "Roland et al., Technical Report AFML-TR-75-172, 1975"}], "calculated": {"the local density approximation": [], "GGAs": [{"method": "AM05", "program": "VASP 6.6.1", "structure_from": "AM05", "calculation": "small strains", "qualified_as": {"elastic constant C₁₁": "from a calculation that gave no moduli", "elastic constant C₃₃": "from a calculation that gave no moduli", "elastic constant C₄₄": "from a calculation that gave no moduli"}, "caution": "Some of these results are doubtful; see the notes after them.", "values": {"elastic constant C₁₁": 17.7, "elastic constant C₃₃": 19.8, "elastic constant C₄₄": 4.0}, "notes_on_the_results": {"notes": ["The crystal is mechanically unstable, and has no moduli: a strain in the proportions ε₅ = −0.7, ε₆ = 1 lowers its energy.", "The constants are rough, as the different strains' results disagree by up to 1 GPa."]}}, {"method": "BLYP", "program": "our DFT code", "structure_from": "BLYP", "calculation": "small strains", "caution": "Some of these results are doubtful; see the notes after them.", "values": {"elastic constant C₁₁": 6.2, "elastic constant C₃₃": 2.1, "elastic constant C₄₄": 0.6}, "minus_measured": {"elastic constant C₁₁": -27.7, "elastic constant C₃₃": -35.1, "elastic constant C₄₄": -7.55}, "vCPU_hours": 0.34, "longest_run": "Our DFT code, BLYP relaxation in a fixed cell for the elastic constants (7 atoms, 80 k-points, 7 steps): 86 s on 4 vCPUs (Intel Xeon)"}, {"method": "PBE", "program": "our DFT code", "structure_from": "PBE", "calculation": "small strains", "values": {"elastic constant C₁₁": 16.3, "elastic constant C₃₃": 16.0, "elastic constant C₄₄": 3.3}, "minus_measured": {"elastic constant C₁₁": -17.6, "elastic constant C₃₃": -21.2, "elastic constant C₄₄": -4.85}, "vCPU_hours": 0.78, "longest_run": "Our DFT code, PBE relaxation in a fixed cell for the elastic constants (7 atoms, 224 k-points, 10 steps): 47 s on 16 vCPUs (AMD EPYC)"}, {"method": "revPBE", "program": "our DFT code", "structure_from": "revPBE", "calculation": "small strains", "caution": "Some of these results are doubtful; see the notes after them.", "values": {"elastic constant C₁₁": 6.5, "elastic constant C₃₃": 2.1, "elastic constant C₄₄": 0.6}, "minus_measured": {"elastic constant C₁₁": -27.4, "elastic constant C₃₃": -35.1, "elastic constant C₄₄": -7.55}, "vCPU_hours": 0.38, "longest_run": "Our DFT code, revPBE relaxation in a fixed cell for the elastic constants (7 atoms, 100 k-points, 6 steps): 87 s on 4 vCPUs (Intel Xeon)"}, {"method": "RPBE", "program": "our DFT code", "structure_from": "RPBE", "calculation": "small strains", "caution": "Some of these results are doubtful; see the notes after them.", "values": {"elastic constant C₁₁": 5.2, "elastic constant C₃₃": 1.7, "elastic constant C₄₄": 0.6}, "minus_measured": {"elastic constant C₁₁": -28.7, "elastic constant C₃₃": -35.5, "elastic constant C₄₄": -7.55}, "vCPU_hours": 0.28, "longest_run": "Our DFT code, RPBE relaxation in a fixed cell for the elastic constants (7 atoms, 80 k-points, 7 steps): 68 s on 4 vCPUs (Intel Xeon)"}], "GGAs with dispersion forces": [{"method": "BEEF-vdW", "program": "VASP 6.6.1", "structure_from": "BEEF-vdW", "calculation": "small strains", "values": {"elastic constant C₁₁": 15.6, "elastic constant C₃₃": 17.3, "elastic constant C₄₄": 4.3}, "minus_measured": {"elastic constant C₁₁": -18.3, "elastic constant C₃₃": -19.9, "elastic constant C₄₄": -3.85}}, {"method": "optB86b-vdW", "program": "VASP 6.6.1", "structure_from": "optB86b-vdW", "calculation": "small strains", "values": {"elastic constant C₁₁": 31.8, "elastic constant C₃₃": 33.2, "elastic constant C₄₄": 7.9}, "minus_measured": {"elastic constant C₁₁": -2.1, "elastic constant C₃₃": -4.0, "elastic constant C₄₄": -0.25}}, {"method": "optB88-vdW", "program": "VASP 6.6.1", "structure_from": "optB88-vdW", "calculation": "small strains", "values": {"elastic constant C₁₁": 29.4, "elastic constant C₃₃": 29.9, "elastic constant C₄₄": 7.0}, "minus_measured": {"elastic constant C₁₁": -4.5, "elastic constant C₃₃": -7.3, "elastic constant C₄₄": -1.15}}, {"method": "PBE+D3", "program": "our DFT code", "structure_from": "PBE+D3", "calculation": "small strains", "values": {"elastic constant C₁₁": 31.7, "elastic constant C₃₃": 32.8, "elastic constant C₄₄": 7.8}, "minus_measured": {"elastic constant C₁₁": -2.2, "elastic constant C₃₃": -4.4, "elastic constant C₄₄": -0.35}, "vCPU_hours": 3.7, "longest_run": "Our DFT code, PBE+D3 relaxation in a fixed cell for the elastic constants (7 atoms, 11×11×11 k-mesh, 7 steps): 4.2 min on 16 vCPUs (Intel Xeon)"}, {"method": "rev-vdW-DF2", "program": "VASP 6.6.1", "structure_from": "rev-vdW-DF2", "calculation": "small strains", "values": {"elastic constant C₁₁": 29.6, "elastic constant C₃₃": 30.9, "elastic constant C₄₄": 7.4}, "minus_measured": {"elastic constant C₁₁": -4.3, "elastic constant C₃₃": -6.3, "elastic constant C₄₄": -0.75}}, {"method": "revPBE+D3", "program": "our DFT code", "structure_from": "revPBE+D3", "calculation": "small strains", "values": {"elastic constant C₁₁": 37.0, "elastic constant C₃₃": 35.5, "elastic constant C₄₄": 8.9}, "minus_measured": {"elastic constant C₁₁": 3.1, "elastic constant C₃₃": -1.7, "elastic constant C₄₄": 0.75}, "vCPU_hours": 1.5, "longest_run": "Our DFT code, revPBE+D3 relaxation in a fixed cell for the elastic constants (7 atoms, 11×11×11 k-mesh, 6 steps): 2.1 min on 16 vCPUs (Intel Xeon)"}, {"method": "rVV10", "program": "VASP 6.6.1", "structure_from": "rVV10", "calculation": "small strains", "values": {"elastic constant C₁₁": 31.4, "elastic constant C₃₃": 33.4, "elastic constant C₄₄": 6.9}, "minus_measured": {"elastic constant C₁₁": -2.5, "elastic constant C₃₃": -3.8, "elastic constant C₄₄": -1.25}}, {"method": "vdW-DF-cx", "program": "VASP 6.6.1", "structure_from": "vdW-DF-cx", "calculation": "small strains", "values": {"elastic constant C₁₁": 34.7, "elastic constant C₃₃": 36.8, "elastic constant C₄₄": 8.7}, "minus_measured": {"elastic constant C₁₁": 0.8, "elastic constant C₃₃": -0.4, "elastic constant C₄₄": 0.55}}, {"method": "vdW-DF2", "program": "VASP 6.6.1", "structure_from": "vdW-DF2", "calculation": "small strains", "values": {"elastic constant C₁₁": 19.1, "elastic constant C₃₃": 19.4, "elastic constant C₄₄": 3.9}, "minus_measured": {"elastic constant C₁₁": -14.8, "elastic constant C₃₃": -17.8, "elastic constant C₄₄": -4.25}}, {"method": "vdW-DF3-opt2", "program": "VASP 6.6.1", "structure_from": "vdW-DF3-opt2", "calculation": "small strains", "values": {"elastic constant C₁₁": 31.8, "elastic constant C₃₃": 32.9, "elastic constant C₄₄": 7.8}, "minus_measured": {"elastic constant C₁₁": -2.1, "elastic constant C₃₃": -4.3, "elastic constant C₄₄": -0.35}}], "meta-GGAs": [{"method": "LAK", "program": "VASP 6.6.1", "structure_from": "LAK", "calculation": "small strains", "caution": "Some of these results are doubtful; see the notes after them.", "values": {"elastic constant C₁₁": 21.3, "elastic constant C₃₃": 22.9, "elastic constant C₄₄": 4.2}, "minus_measured": {"elastic constant C₁₁": -12.6, "elastic constant C₃₃": -14.3, "elastic constant C₄₄": -3.95}, "notes_on_the_results": {"notes": ["The constants are rough, as the different strains' results disagree by up to 1 GPa."]}}, {"method": "OFR2", "program": "VASP 6.6.1", "structure_from": "OFR2", "calculation": "small strains", "values": {"elastic constant C₁₁": 29.6, "elastic constant C₃₃": 30.4, "elastic constant C₄₄": 7.5}, "minus_measured": {"elastic constant C₁₁": -4.3, "elastic constant C₃₃": -6.8, "elastic constant C₄₄": -0.65}}, {"method": "r²SCAN", "program": "our DFT code", "structure_from": "r²SCAN", "calculation": "small strains", "values": {"elastic constant C₁₁": 24.6, "elastic constant C₃₃": 25.6, "elastic constant C₄₄": 6.1}, "minus_measured": {"elastic constant C₁₁": -9.3, "elastic constant C₃₃": -11.6, "elastic constant C₄₄": -2.05}, "vCPU_hours": 0.46, "longest_run": "Our DFT code, r²SCAN relaxation in a fixed cell for the elastic constants (7 atoms, 100 k-points, 7 steps): 32 s on 16 vCPUs (AMD EPYC)"}, {"method": "r²SCAN", "program": "VASP 6.6.1", "structure_from": "r²SCAN", "calculation": "small strains", "values": {"elastic constant C₁₁": 24.5, "elastic constant C₃₃": 25.6, "elastic constant C₄₄": 6.3}, "minus_measured": {"elastic constant C₁₁": -9.4, "elastic constant C₃₃": -11.6, "elastic constant C₄₄": -1.85}}, {"method": "r²SCAN+D3", "program": "our DFT code", "structure_from": "r²SCAN+D3", "calculation": "small strains", "values": {"elastic constant C₁₁": 31.2, "elastic constant C₃₃": 32.0, "elastic constant C₄₄": 7.9}, "minus_measured": {"elastic constant C₁₁": -2.7, "elastic constant C₃₃": -5.2, "elastic constant C₄₄": -0.25}, "vCPU_hours": 1.1, "longest_run": "Our DFT code, r²SCAN+D3 relaxation in a fixed cell for the elastic constants (7 atoms, 7×7×7 k-mesh, 8 steps): 78 s on 16 vCPUs (AMD EPYC)"}, {"method": "r²SCAN+rVV10", "program": "our DFT code", "structure_from": "r²SCAN+rVV10", "calculation": "small strains", "values": {"elastic constant C₁₁": 34.1, "elastic constant C₃₃": 35.1, "elastic constant C₄₄": 8.4}, "minus_measured": {"elastic constant C₁₁": 0.2, "elastic constant C₃₃": -2.1, "elastic constant C₄₄": 0.25}, "vCPU_hours": 2.0, "longest_run": "Our DFT code, r²SCAN+rVV10 relaxation in a fixed cell for the elastic constants (7 atoms, 7×7×7 k-mesh, 5 steps): 2.9 min on 16 vCPUs (AMD EPYC)"}, {"method": "SCAN", "program": "VASP 6.6.1", "structure_from": "SCAN", "calculation": "small strains", "values": {"elastic constant C₁₁": 26.3, "elastic constant C₃₃": 26.1, "elastic constant C₄₄": 6.5}, "minus_measured": {"elastic constant C₁₁": -7.6, "elastic constant C₃₃": -11.1, "elastic constant C₄₄": -1.65}}], "hybrid functionals": [{"method": "B3LYP", "program": "our DFT code", "structure_from": "B3LYP", "calculation": "small strains in a hybrid", "notes": ["Our DFT code strained the relaxed crystal in B3LYP. Its stresses are corrected for a coarse k-mesh by runs of r²SCAN."], "caution": "Some of these results are doubtful; see the notes after them.", "values": {"elastic constant C₁₁": 8.5, "elastic constant C₃₃": 4.2, "elastic constant C₄₄": 0.9}, "minus_measured": {"elastic constant C₁₁": -25.4, "elastic constant C₃₃": -33.0, "elastic constant C₄₄": -7.25}, "vCPU_hours": 2.8, "longest_run": "Our DFT code, B3LYP relaxation in a fixed cell for the elastic constants (7 atoms, 3×3×3 k-mesh, 3 steps): 2.0 min on 16 vCPUs (Intel Xeon)"}, {"method": "HSE06", "program": "our DFT code", "structure_from": "HSE06", "calculation": "small strains in HSE06", "notes": ["Our DFT code strained the relaxed crystal in HSE06. Its stresses are corrected for a coarse k-mesh by runs of r²SCAN."], "values": {"elastic constant C₁₁": 18.9, "elastic constant C₃₃": 17.4, "elastic constant C₄₄": 4.0}, "minus_measured": {"elastic constant C₁₁": -15.0, "elastic constant C₃₃": -19.8, "elastic constant C₄₄": -4.15}, "vCPU_hours": 5.5, "longest_run": "Our DFT code, HSE06 relaxation in a fixed cell for the elastic constants (7 atoms, 3×3×3 k-mesh, 8 steps): 9.5 min on 16 vCPUs (Intel Xeon)"}, {"method": "HSE06+D3", "program": "our DFT code", "structure_from": "HSE06+D3", "calculation": "small strains in HSE06", "notes": ["Our DFT code strained the relaxed crystal in HSE06+D3. Its stresses are corrected for a coarse k-mesh by runs of r²SCAN+rVV10."], "values": {"elastic constant C₁₁": 40.2, "elastic constant C₃₃": 40.0, "elastic constant C₄₄": 10.1}, "minus_measured": {"elastic constant C₁₁": 6.3, "elastic constant C₃₃": 2.8, "elastic constant C₄₄": 1.9}, "vCPU_hours": 3.4, "longest_run": "Our DFT code, HSE06+D3 relaxation in a fixed cell for the elastic constants (7 atoms, 54 k-points, 2 steps): 1.8 min on 16 vCPUs (AMD EPYC)"}, {"method": "HSEsol", "program": "our DFT code", "structure_from": "HSEsol", "calculation": "small strains in a hybrid", "qualified_as": {"elastic constant C₁₁": "from a calculation that gave no moduli", "elastic constant C₃₃": "from a calculation that gave no moduli", "elastic constant C₄₄": "from a calculation that gave no moduli"}, "notes": ["Our DFT code strained the relaxed crystal in HSEsol. Its stresses are corrected for a coarse k-mesh by runs of r²SCAN."], "values": {"elastic constant C₁₁": 24.4, "elastic constant C₃₃": 28.6, "elastic constant C₄₄": 5.1}, "vCPU_hours": 20, "longest_run": "Our DFT code, HSEsol relaxation in a fixed cell for the elastic constants (7 atoms, 54 k-points, 10 steps): 37 min on 16 vCPUs (Intel Xeon)", "notes_on_the_results": {"notes": ["The crystal is mechanically unstable, and has no moduli: a strain in the proportions ε₅ = −0.7, ε₆ = 1 lowers its energy."]}}, {"method": "PBE0", "program": "our DFT code", "structure_from": "PBE0", "calculation": "small strains in a hybrid", "notes": ["Our DFT code strained the relaxed crystal in PBE0. Its stresses are corrected for a coarse k-mesh by runs of r²SCAN."], "values": {"elastic constant C₁₁": 20.2, "elastic constant C₃₃": 19.0, "elastic constant C₄₄": 4.6}, "minus_measured": {"elastic constant C₁₁": -13.7, "elastic constant C₃₃": -18.2, "elastic constant C₄₄": -3.55}, "vCPU_hours": 4.0, "longest_run": "Our DFT code, PBE0 relaxation in a fixed cell for the elastic constants (7 atoms, 3×3×3 k-mesh, 10 steps): 5.5 min on 16 vCPUs (AMD EPYC)"}, {"method": "r²SCAN0", "program": "our DFT code", "structure_from": "r²SCAN0", "calculation": "small strains in a hybrid", "notes": ["Our DFT code strained the relaxed crystal in r²SCAN0. Its stresses are corrected for a coarse k-mesh by runs of r²SCAN."], "values": {"elastic constant C₁₁": 26.4, "elastic constant C₃₃": 23.9, "elastic constant C₄₄": 6.3}, "minus_measured": {"elastic constant C₁₁": -7.5, "elastic constant C₃₃": -13.3, "elastic constant C₄₄": -1.85}, "vCPU_hours": 4.7, "longest_run": "Our DFT code, r²SCAN0 relaxation in a fixed cell for the elastic constants (7 atoms, 3×3×3 k-mesh, 8 steps): 5.2 min on 16 vCPUs (Intel Xeon)"}, {"method": "r²SCANh", "program": "our DFT code", "structure_from": "r²SCANh", "calculation": "small strains in a hybrid", "notes": ["Our DFT code strained the relaxed crystal in r²SCANh. Its stresses are corrected for a coarse k-mesh by runs of r²SCAN."], "values": {"elastic constant C₁₁": 25.8, "elastic constant C₃₃": 24.2, "elastic constant C₄₄": 6.3}, "minus_measured": {"elastic constant C₁₁": -8.1, "elastic constant C₃₃": -13.0, "elastic constant C₄₄": -1.85}, "vCPU_hours": 3.0, "longest_run": "Our DFT code, r²SCANh relaxation in a fixed cell for the elastic constants (7 atoms, 3×3×3 k-mesh, 5 steps): 3.0 min on 16 vCPUs (Intel Xeon)"}]}, "without_a_value": [{"methods": ["small strains, on r²SCAN+D4 in our DFT code"], "why": "It ran, and gave no value of this that we count. Its report says: Stiffness: no reliable result. By the program dftd4, D4's coefficients change steeply with the strain, as they do at a step in that term, so the stresses give no reliable elastic constants."}, {"methods": ["small strains, on revTPSS in VASP"], "why": "It ran, and gave no value of this that we count. Its report says: Stiffness: no reliable result. Two cells with opposite strains lie on average 0.05 meV per atom lower than they would if their stress were linear in the strain, so the stresses give no reliable elastic constants. That happens where the atoms are about to shift off their places, and any strain of that kind tips them."}, {"methods": ["small strains, on MS2 in VASP"], "why": "It ran, and gave no value of this that we count. Its report says: Stiffness: no reliable result. Two cells with opposite strains lie on average 0.06 meV per atom lower than they would if their stress were linear in the strain, so the stresses give no reliable elastic constants. That happens where the atoms are about to shift off their places, and any strain of that kind tips them."}], "notes_on_the_results": {"notes_on_several_methods": [{"methods": ["BLYP", "revPBE", "RPBE", "B3LYP"], "note": "Its relaxation moved far from the starting structure, so its bonding may differ from the real crystal's."}]}}